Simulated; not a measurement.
{"formula": "Si", "space_group": "Fd-3m", "property": "formation and cohesive energy", "units": {"cohesive energy": "eV per atom"}, "notes": ["A measured cohesive energy includes spin–orbit coupling, which usually lowers it, and which matters only with heavier elements. Zero-point motion, which a calculated one leaves out, lowers it too, unless that has been taken out.", "The measured volume is a single paper's, mostly at room temperature, and other papers' can differ from it by 1 or 2%.", "The starting structure is a measured one from the Crystallography Open Database, with 2 atoms in the primitive cell.", "A method without structure_from relaxed the crystal itself. Its time sums all of its runs on this crystal, with any search of magnetic orders. A method with structure_from starts from that ground state, whose runs its time leaves out, and so does one with relaxed_again_from, which then relaxes the crystal by its own method. Runs on elements and free atoms, which many crystals share, are mostly left out too. Machines differ, so like runs' times can differ severalfold. K-points are counted before symmetry."], "measured": [{"quantity": "cohesive energy", "value": 4.68, "conditions": "with the zero-point energy taken out", "source": "quoted by Jana and Śmiga, arXiv:2611.38481, 2026"}], "calculated": {"meta-GGAs": [{"method": "r²SCAN", "program": "our DFT code", "values": {"cohesive energy": 4.67}, "minus_measured": {"cohesive energy": -0.01}, "volume_above_measured_percent": 0.7, "vCPU_hours": 0.0067, "longest_run": "Our DFT code, r²SCAN relaxation (2 atoms, 432 k-points, 3 steps): 2 s on 4 vCPUs (Intel Xeon)"}, {"method": "r²SCAN", "program": "VASP 6.6.1", "values": {"cohesive energy": 4.67}, "minus_measured": {"cohesive energy": -0.01}, "volume_above_measured_percent": 0.5}, {"method": "r²SCAN+rVV10", "program": "our DFT code", "values": {"cohesive energy": 4.82}, "minus_measured": {"cohesive energy": 0.14}, "volume_above_measured_percent": 0.2, "vCPU_hours": 0.011, "longest_run": "Our DFT code, r²SCAN+rVV10 relaxation (2 atoms, 432 k-points, 4 steps): 3 s on 4 vCPUs (Intel Xeon)"}]}}